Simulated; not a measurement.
{"formula": "Hf", "space_group": "P6_3/mmc", "property": "cell", "units": {"volume": "Å³ per atom", "a": "Å", "c": "Å"}, "notes": ["The measured volume is a single paper's, mostly at room temperature, and other papers' can differ from it by 1 or 2%.", "A calculated cell leaves out zero-point and thermal expansion, unless its method names them.", "The starting structure is a measured one from the Crystallography Open Database, with 2 atoms in the primitive cell.", "A method without structure_from relaxed the crystal itself. Its time sums all of its runs on this crystal, with any search of magnetic orders. A method with structure_from starts from that ground state, whose runs its time leaves out, and so does one with relaxed_again_from, which then relaxes the crystal by its own method. Runs on elements and free atoms, which many crystals share, are mostly left out too. Machines differ, so like runs' times can differ severalfold. K-points are counted before symmetry."], "measured": [{"quantity": "volume", "value": 22.34, "conditions": "at an unlisted temperature", "source": "Russell, Journal of Applied Physics 24, 232, 1953; COD 1539076"}, {"quantity": "a", "value": 3.196, "conditions": "at an unlisted temperature", "source": "Russell, Journal of Applied Physics 24, 232, 1953; COD 1539076"}, {"quantity": "c", "value": 5.051, "conditions": "at an unlisted temperature", "source": "Russell, Journal of Applied Physics 24, 232, 1953; COD 1539076"}], "calculated": {"the local density approximation": [{"method": "LDA", "program": "our DFT code", "values": {"volume": 20.82, "a": 3.119, "c": 4.944}, "minus_measured": {"volume": -1.52, "a": -0.077, "c": -0.107}, "volume_above_measured_percent": -6.8, "vCPU_hours": 0.038, "longest_run": "Our DFT code, LDA relaxation (2 atoms, 6,174 k-points, 4 steps): 12 s on 4 vCPUs (AMD EPYC)"}], "GGAs": [{"method": "AM05", "program": "VASP 6.6.1", "values": {"volume": 21.6, "a": 3.159, "c": 4.999}, "minus_measured": {"volume": -0.74, "a": -0.037, "c": -0.052}, "volume_above_measured_percent": -3.3}, {"method": "BLYP", "program": "our DFT code", "values": {"volume": 23.11, "a": 3.233, "c": 5.107}, "minus_measured": {"volume": 0.77, "a": 0.037, "c": 0.056}, "volume_above_measured_percent": 3.5, "vCPU_hours": 0.047, "longest_run": "Our DFT code, BLYP relaxation (2 atoms, 5,733 k-points, 5 steps): 17 s on 4 vCPUs (AMD EPYC)"}, {"method": "PBE", "program": "our DFT code", "values": {"volume": 22.54, "a": 3.204, "c": 5.069}, "minus_measured": {"volume": 0.2, "a": 0.008, "c": 0.018}, "volume_above_measured_percent": 0.9, "vCPU_hours": 0.04, "longest_run": "Our DFT code, PBE relaxation (2 atoms, 5,733 k-points, 4 steps): 15 s on 4 vCPUs (AMD EPYC)"}, {"method": "PBEsol", "program": "our DFT code", "values": {"volume": 21.6, "a": 3.159, "c": 4.998}, "minus_measured": {"volume": -0.74, "a": -0.037, "c": -0.053}, "volume_above_measured_percent": -3.3, "vCPU_hours": 0.051, "longest_run": "Our DFT code, PBEsol relaxation (2 atoms, 5,733 k-points, 5 steps): 18 s on 4 vCPUs (AMD EPYC)"}, {"method": "revPBE", "program": "our DFT code", "values": {"volume": 22.97, "a": 3.225, "c": 5.101}, "minus_measured": {"volume": 0.63, "a": 0.029, "c": 0.05}, "volume_above_measured_percent": 2.8, "vCPU_hours": 0.04, "longest_run": "Our DFT code, revPBE relaxation (2 atoms, 5,733 k-points, 4 steps): 12 s on 4 vCPUs (AMD EPYC)"}, {"method": "RPBE", "program": "our DFT code", "values": {"volume": 23.14, "a": 3.233, "c": 5.114}, "minus_measured": {"volume": 0.8, "a": 0.037, "c": 0.063}, "volume_above_measured_percent": 3.6, "vCPU_hours": 0.051, "longest_run": "Our DFT code, RPBE relaxation (2 atoms, 5,733 k-points, 4 steps): 16 s on 4 vCPUs (AMD EPYC)"}, {"method": "PBEsol, at 300 K with vibrations, on the crystal relaxed again in that", "program": "Our DFT code; the learned potential PET-OMAD; the learned potential PET-MAD; the learned potential PET-OMat", "relaxed_again_from": "r²SCAN", "calculation": "quasi-harmonic phonons", "notes": ["Learned potentials only chose its wavevectors and screened its stability."], "values": {"volume": 21.74}, "details": {"volume": "and 21.60 without them"}, "minus_measured": {"volume": -0.6}, "vCPU_hours": 0.42, "longest_run": "Our DFT code, PBEsol single point (8 atoms, 198 k-points): 32 s on 4 vCPUs (AMD EPYC)"}], "GGAs with dispersion forces": [{"method": "BEEF-vdW", "program": "VASP 6.6.1", "values": {"volume": 22.5, "a": 3.202, "c": 5.067}, "minus_measured": {"volume": 0.16, "a": 0.006, "c": 0.016}, "volume_above_measured_percent": 0.7}, {"method": "optB86b-vdW", "program": "VASP 6.6.1", "values": {"volume": 21.84, "a": 3.171, "c": 5.017}, "minus_measured": {"volume": -0.5, "a": -0.025, "c": -0.034}, "volume_above_measured_percent": -2.3}, {"method": "optB88-vdW", "program": "VASP 6.6.1", "values": {"volume": 22.06, "a": 3.181, "c": 5.034}, "minus_measured": {"volume": -0.28, "a": -0.015, "c": -0.017}, "volume_above_measured_percent": -1.2}, {"method": "PBE+D3", "program": "our DFT code", "values": {"volume": 21.84, "a": 3.17, "c": 5.018}, "minus_measured": {"volume": -0.5, "a": -0.026, "c": -0.033}, "volume_above_measured_percent": -2.2, "vCPU_hours": 0.039, "longest_run": "Our DFT code, PBE+D3 relaxation (2 atoms, 5,733 k-points, 4 steps): 12 s on 4 vCPUs (AMD EPYC)"}, {"method": "rev-vdW-DF2", "program": "VASP 6.6.1", "values": {"volume": 21.88, "a": 3.173, "c": 5.02}, "minus_measured": {"volume": -0.46, "a": -0.023, "c": -0.031}, "volume_above_measured_percent": -2.1}, {"method": "revPBE+D3", "program": "our DFT code", "values": {"volume": 21.75, "a": 3.166, "c": 5.013}, "minus_measured": {"volume": -0.59, "a": -0.03, "c": -0.038}, "volume_above_measured_percent": -2.6, "vCPU_hours": 0.04, "longest_run": "Our DFT code, revPBE+D3 relaxation (2 atoms, 5,733 k-points, 4 steps): 12 s on 4 vCPUs (AMD EPYC)"}, {"method": "rVV10", "program": "VASP 6.6.1", "values": {"volume": 22.67, "a": 3.211, "c": 5.08}, "minus_measured": {"volume": 0.33, "a": 0.015, "c": 0.029}, "volume_above_measured_percent": 1.5}, {"method": "vdW-DF-cx", "program": "VASP 6.6.1", "values": {"volume": 21.6, "a": 3.159, "c": 4.999}, "minus_measured": {"volume": -0.74, "a": -0.037, "c": -0.052}, "volume_above_measured_percent": -3.3}, {"method": "vdW-DF2", "program": "VASP 6.6.1", "values": {"volume": 23.47, "a": 3.249, "c": 5.136}, "minus_measured": {"volume": 1.13, "a": 0.053, "c": 0.085}, "volume_above_measured_percent": 5.1}, {"method": "vdW-DF3-opt2", "program": "VASP 6.6.1", "values": {"volume": 21.8, "a": 3.168, "c": 5.015}, "minus_measured": {"volume": -0.54, "a": -0.028, "c": -0.036}, "volume_above_measured_percent": -2.4}], "meta-GGAs": [{"method": "LAK", "program": "VASP 6.6.1", "values": {"volume": 23.45, "a": 3.25, "c": 5.125}, "minus_measured": {"volume": 1.11, "a": 0.054, "c": 0.074}, "volume_above_measured_percent": 5.0}, {"method": "MS2", "program": "VASP 6.6.1", "values": {"volume": 21.55, "a": 3.159, "c": 4.987}, "minus_measured": {"volume": -0.79, "a": -0.037, "c": -0.064}, "volume_above_measured_percent": -3.5}, {"method": "OFR2", "program": "VASP 6.6.1", "values": {"volume": 21.83, "a": 3.172, "c": 5.012}, "minus_measured": {"volume": -0.51, "a": -0.024, "c": -0.039}, "volume_above_measured_percent": -2.3}, {"method": "revTPSS", "program": "VASP 6.6.1", "values": {"volume": 21.72, "a": 3.164, "c": 5.009}, "minus_measured": {"volume": -0.62, "a": -0.032, "c": -0.042}, "volume_above_measured_percent": -2.8}, {"method": "r²SCAN", "program": "our DFT code", "values": {"volume": 22.36, "a": 3.198, "c": 5.047}, "minus_measured": {"volume": 0.02, "a": 0.002, "c": -0.004}, "volume_above_measured_percent": 0.1, "vCPU_hours": 0.15, "longest_run": "Our DFT code, r²SCAN relaxation (2 atoms, 5,733 k-points, 4 steps): 43 s on 4 vCPUs (AMD EPYC)"}, {"method": "r²SCAN", "program": "VASP 6.6.1", "values": {"volume": 22.25, "a": 3.194, "c": 5.039}, "minus_measured": {"volume": -0.09, "a": -0.002, "c": -0.012}, "volume_above_measured_percent": -0.4}, {"method": "r²SCAN+D3", "program": "our DFT code", "values": {"volume": 22.04, "a": 3.183, "c": 5.025}, "minus_measured": {"volume": -0.3, "a": -0.013, "c": -0.026}, "volume_above_measured_percent": -1.3, "vCPU_hours": 0.1, "longest_run": "Our DFT code, r²SCAN+D3 relaxation (2 atoms, 2,560 k-points, 5 steps): 36 s on 4 vCPUs (Intel Xeon)"}, {"method": "r²SCAN+D4", "program": "our DFT code", "values": {"volume": 22.27, "a": 3.194, "c": 5.041}, "minus_measured": {"volume": -0.07, "a": -0.002, "c": -0.01}, "volume_above_measured_percent": -0.3, "vCPU_hours": 0.08, "longest_run": "Our DFT code, r²SCAN+D4 relaxation (2 atoms, 5,733 k-points, 4 steps): 29 s on 4 vCPUs (AMD EPYC)"}, {"method": "r²SCAN+rVV10", "program": "our DFT code", "values": {"volume": 22.09, "a": 3.186, "c": 5.028}, "minus_measured": {"volume": -0.25, "a": -0.01, "c": -0.023}, "volume_above_measured_percent": -1.1, "vCPU_hours": 0.1, "longest_run": "Our DFT code, r²SCAN+rVV10 relaxation (2 atoms, 2,560 k-points, 5 steps): 25 s on 4 vCPUs (AMD EPYC)"}, {"method": "SCAN", "program": "VASP 6.6.1", "values": {"volume": 21.51, "a": 3.158, "c": 4.979}, "minus_measured": {"volume": -0.83, "a": -0.038, "c": -0.072}, "volume_above_measured_percent": -3.7}, {"method": "r²SCAN, at 300 K with vibrations", "program": "Our DFT code; the learned potential PET-OMAD; the learned potential PET-MAD; the learned potential PET-OMat", "structure_from": "r²SCAN", "calculation": "quasi-harmonic phonons", "notes": ["Learned potentials only chose its wavevectors and screened its stability."], "values": {"volume": 22.49}, "details": {"volume": "and 22.36 without them"}, "minus_measured": {"volume": 0.15}, "vCPU_hours": 0.67, "longest_run": "Our DFT code, r²SCAN single point (8 atoms, 180 k-points): 67 s on 4 vCPUs (AMD EPYC)"}], "hybrid functionals": [{"method": "B3LYP", "program": "our DFT code", "values": {"volume": 23.11, "a": 3.232, "c": 5.111}, "minus_measured": {"volume": 0.77, "a": 0.036, "c": 0.06}, "volume_above_measured_percent": 3.5, "vCPU_hours": 1.0, "longest_run": "Our DFT code, B3LYP relaxation (2 atoms, 1,152 k-points, 5 steps): 3.3 min on 16 vCPUs (AMD EPYC)"}, {"method": "HSE06", "program": "our DFT code", "values": {"volume": 22.78, "a": 3.22, "c": 5.073}, "minus_measured": {"volume": 0.44, "a": 0.024, "c": 0.022}, "volume_above_measured_percent": 2.0, "vCPU_hours": 0.68, "longest_run": "Our DFT code, HSE06 relaxation (2 atoms, 1,152 k-points, 4 steps): 2.0 min on 16 vCPUs (AMD EPYC)"}, {"method": "HSE06+D3", "program": "our DFT code", "values": {"volume": 21.73, "a": 3.169, "c": 4.997}, "minus_measured": {"volume": -0.61, "a": -0.027, "c": -0.054}, "volume_above_measured_percent": -2.7, "vCPU_hours": 0.58, "longest_run": "Our DFT code, HSE06+D3 relaxation (2 atoms, 1,152 k-points, 4 steps): 1.8 min on 16 vCPUs (AMD EPYC)"}, {"method": "HSEsol", "program": "our DFT code", "values": {"volume": 22.12, "a": 3.189, "c": 5.024}, "minus_measured": {"volume": -0.22, "a": -0.007, "c": -0.027}, "volume_above_measured_percent": -1.0, "vCPU_hours": 0.89, "longest_run": "Our DFT code, HSEsol relaxation (2 atoms, 1,152 k-points, 4 steps): 2.8 min on 16 vCPUs (AMD EPYC)"}, {"method": "PBE0", "program": "our DFT code", "values": {"volume": 22.79, "a": 3.22, "c": 5.078}, "minus_measured": {"volume": 0.45, "a": 0.024, "c": 0.027}, "volume_above_measured_percent": 2.0, "vCPU_hours": 2.0, "longest_run": "Our DFT code, PBE0 relaxation (2 atoms, 1,152 k-points, 4 steps): 6.9 min on 16 vCPUs (Intel Xeon)"}, {"method": "r²SCAN0", "program": "our DFT code", "values": {"volume": 22.71, "a": 3.217, "c": 5.067}, "minus_measured": {"volume": 0.37, "a": 0.021, "c": 0.016}, "volume_above_measured_percent": 1.6, "vCPU_hours": 1.4, "longest_run": "Our DFT code, r²SCAN0 relaxation (2 atoms, 1,152 k-points, 4 steps): 4.8 min on 16 vCPUs (Intel Xeon)"}, {"method": "r²SCANh", "program": "our DFT code", "values": {"volume": 22.53, "a": 3.205, "c": 5.063}, "minus_measured": {"volume": 0.19, "a": 0.009, "c": 0.012}, "volume_above_measured_percent": 0.8, "vCPU_hours": 0.9, "longest_run": "Our DFT code, r²SCANh relaxation (2 atoms, 1,152 k-points, 4 steps): 2.9 min on 16 vCPUs (AMD EPYC)"}]}, "without_a_value": [{"methods": ["AFQMC on the volume, on r²SCAN in our DFT code"], "why": "Our set-up doesn't run it: AFQMC isn't set up for Hf, for want of an atomic dataset with which its Hartree–Fock and RPA parts are known to be sound."}]}